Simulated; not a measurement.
{"formula": "La3Te4", "space_group": "I-43d", "property": "cell", "units": {"volume": "Å³ per atom", "a": "Å"}, "notes": ["The measured volume is a single paper's, mostly at room temperature, and other papers' can differ from it by 1 or 2%.", "A calculated cell leaves out zero-point and thermal expansion, unless its method names them.", "The starting structure is a measured one from the Crystallography Open Database, with 14 atoms in the primitive cell.", "A method without structure_from relaxed the crystal itself. Its time sums all of its runs on this crystal, with any search of magnetic orders. A method with structure_from starts from that ground state, whose runs its time leaves out, and so does one with relaxed_again_from, which then relaxes the crystal by its own method. Runs on elements and free atoms, which many crystals share, are mostly left out too. Machines differ, so like runs' times can differ severalfold. K-points are counted before symmetry."], "measured": [{"quantity": "volume", "value": 31.79, "conditions": "at an unlisted temperature", "source": "Inorganic Materials (USSR) 1, 943, 1965; COD 1537887"}, {"quantity": "a", "value": 9.619, "conditions": "at an unlisted temperature", "source": "Inorganic Materials (USSR) 1, 943, 1965; COD 1537887"}], "calculated": {"the local density approximation": [{"method": "LDA", "program": "our DFT code", "values": {"volume": 30.14, "a": 9.45}, "minus_measured": {"volume": -1.65, "a": -0.169}, "volume_above_measured_percent": -5.2, "vCPU_hours": 2.0, "longest_run": "Our DFT code, LDA single point (28 atoms, 64 k-points, spin-polarised, light settings): 4.3 min on 16 vCPUs (AMD EPYC)"}], "GGAs": [{"method": "AM05", "program": "VASP 6.6.1", "values": {"volume": 30.98, "a": 9.537}, "minus_measured": {"volume": -0.81, "a": -0.082}, "volume_above_measured_percent": -2.5}, {"method": "BLYP", "program": "our DFT code", "values": {"volume": 35.14, "a": 9.946}, "minus_measured": {"volume": 3.35, "a": 0.327}, "volume_above_measured_percent": 10.6, "vCPU_hours": 1.5, "longest_run": "Our DFT code, BLYP relaxation (14 atoms, 5×5×5 k-mesh, 6 steps): 3.3 min on 4 vCPUs (Intel Xeon)"}, {"method": "PBE", "program": "VASP 6.6.1", "values": {"volume": 32.51, "a": 9.691}, "minus_measured": {"volume": 0.72, "a": 0.072}, "volume_above_measured_percent": 2.3}, {"method": "PBE", "program": "our DFT code", "values": {"volume": 32.49, "a": 9.69}, "minus_measured": {"volume": 0.7, "a": 0.071}, "volume_above_measured_percent": 2.2, "vCPU_hours": 1.6, "longest_run": "Our DFT code, PBE single point (14 atoms, 5×5×5 k-mesh, spin-polarised, light settings): 2.7 min on 4 vCPUs (Intel Xeon)"}, {"method": "PBEsol", "program": "our DFT code", "values": {"volume": 30.86, "a": 9.525}, "minus_measured": {"volume": -0.93, "a": -0.094}, "volume_above_measured_percent": -2.9, "vCPU_hours": 1.5, "longest_run": "Our DFT code, PBEsol relaxation (14 atoms, 5×5×5 k-mesh, 5 steps): 2.4 min on 4 vCPUs (Intel Xeon)"}, {"method": "PBEsol", "program": "VASP 6.6.1", "values": {"volume": 30.89, "a": 9.528}, "minus_measured": {"volume": -0.9, "a": -0.091}, "volume_above_measured_percent": -2.8}, {"method": "revPBE", "program": "our DFT code", "values": {"volume": 33.25, "a": 9.764}, "minus_measured": {"volume": 1.46, "a": 0.145}, "volume_above_measured_percent": 4.6, "vCPU_hours": 1.8, "longest_run": "Our DFT code, revPBE single point (14 atoms, 5×5×5 k-mesh, spin-polarised, light settings): 2.8 min on 4 vCPUs (Intel Xeon)"}, {"method": "RPBE", "program": "our DFT code", "values": {"volume": 33.56, "a": 9.794}, "minus_measured": {"volume": 1.77, "a": 0.175}, "volume_above_measured_percent": 5.6, "vCPU_hours": 1.9, "longest_run": "Our DFT code, RPBE single point (28 atoms, 64 k-points, spin-polarised, light settings): 2.4 min on 16 vCPUs (AMD EPYC)"}], "GGAs with dispersion forces": [{"method": "BEEF-vdW", "program": "VASP 6.6.1", "values": {"volume": 33.22, "a": 9.762}, "minus_measured": {"volume": 1.43, "a": 0.143}, "volume_above_measured_percent": 4.5}, {"method": "optB86b-vdW", "program": "VASP 6.6.1", "values": {"volume": 31.74, "a": 9.614}, "minus_measured": {"volume": -0.05, "a": -0.005}, "volume_above_measured_percent": -0.2}, {"method": "optB88-vdW", "program": "VASP 6.6.1", "values": {"volume": 32.53, "a": 9.694}, "minus_measured": {"volume": 0.74, "a": 0.075}, "volume_above_measured_percent": 2.4}, {"method": "PBE+D3", "program": "our DFT code", "values": {"volume": 31.09, "a": 9.548}, "minus_measured": {"volume": -0.7, "a": -0.071}, "volume_above_measured_percent": -2.2, "vCPU_hours": 1.4, "longest_run": "Our DFT code, PBE+D3 single point (28 atoms, 64 k-points, spin-polarised, light settings): 93 s on 16 vCPUs (AMD EPYC)"}, {"method": "rev-vdW-DF2", "program": "VASP 6.6.1", "values": {"volume": 31.83, "a": 9.623}, "minus_measured": {"volume": 0.04, "a": 0.004}, "volume_above_measured_percent": 0.1}, {"method": "revPBE+D3", "program": "our DFT code", "values": {"volume": 30.61, "a": 9.499}, "minus_measured": {"volume": -1.18, "a": -0.12}, "volume_above_measured_percent": -3.7, "vCPU_hours": 1.3, "longest_run": "Our DFT code, revPBE+D3 single point (28 atoms, 64 k-points, spin-polarised, light settings): 91 s on 16 vCPUs (AMD EPYC)"}, {"method": "rVV10", "program": "VASP 6.6.1", "values": {"volume": 33.54, "a": 9.793}, "minus_measured": {"volume": 1.75, "a": 0.174}, "volume_above_measured_percent": 5.5}, {"method": "vdW-DF-cx", "program": "VASP 6.6.1", "values": {"volume": 31.18, "a": 9.558}, "minus_measured": {"volume": -0.61, "a": -0.061}, "volume_above_measured_percent": -1.9}, {"method": "vdW-DF2", "program": "VASP 6.6.1", "values": {"volume": 36.17, "a": 10.042}, "minus_measured": {"volume": 4.38, "a": 0.423}, "volume_above_measured_percent": 13.8}, {"method": "vdW-DF3-opt2", "program": "VASP 6.6.1", "values": {"volume": 31.66, "a": 9.606}, "minus_measured": {"volume": -0.13, "a": -0.013}, "volume_above_measured_percent": -0.4}], "meta-GGAs": [{"method": "LAK", "program": "VASP 6.6.1", "values": {"volume": 34.63, "a": 9.898}, "minus_measured": {"volume": 2.84, "a": 0.279}, "volume_above_measured_percent": 8.9}, {"method": "MS2", "program": "VASP 6.6.1", "values": {"volume": 31.48, "a": 9.589}, "minus_measured": {"volume": -0.31, "a": -0.03}, "volume_above_measured_percent": -0.9}, {"method": "revTPSS", "program": "VASP 6.6.1", "values": {"volume": 31.75, "a": 9.616}, "minus_measured": {"volume": -0.04, "a": -0.003}, "volume_above_measured_percent": -0.1}, {"method": "r²SCAN", "program": "our DFT code", "values": {"volume": 32.76, "a": 9.716}, "minus_measured": {"volume": 0.97, "a": 0.097}, "volume_above_measured_percent": 3.1, "vCPU_hours": 3.1, "longest_run": "Our DFT code, r²SCAN single point (28 atoms, 64 k-points, spin-polarised, light settings): 3.0 min on 16 vCPUs (AMD EPYC)"}, {"method": "r²SCAN", "program": "VASP 6.6.1", "values": {"volume": 32.77, "a": 9.717}, "minus_measured": {"volume": 0.98, "a": 0.098}, "volume_above_measured_percent": 3.1}, {"method": "r²SCAN", "program": "ABINIT 10.8.3", "values": {"volume": 32.81, "a": 9.722}, "minus_measured": {"volume": 1.02, "a": 0.103}, "volume_above_measured_percent": 3.2}, {"method": "r²SCAN+D3", "program": "our DFT code", "values": {"volume": 32.08, "a": 9.649}, "minus_measured": {"volume": 0.29, "a": 0.03}, "volume_above_measured_percent": 0.9, "vCPU_hours": 2.5, "longest_run": "Our DFT code, r²SCAN+D3 single point (28 atoms, 64 k-points, spin-polarised, light settings): 2.9 min on 16 vCPUs (AMD EPYC)"}, {"method": "r²SCAN+D4", "program": "our DFT code", "values": {"volume": 32.34, "a": 9.675}, "minus_measured": {"volume": 0.55, "a": 0.056}, "volume_above_measured_percent": 1.8, "vCPU_hours": 2.9, "longest_run": "Our DFT code, r²SCAN+D4 single point (28 atoms, 54 k-points, spin-polarised, light settings): 3.0 min on 16 vCPUs (Intel Xeon)"}, {"method": "r²SCAN+rVV10", "program": "our DFT code", "values": {"volume": 32.17, "a": 9.658}, "minus_measured": {"volume": 0.38, "a": 0.039}, "volume_above_measured_percent": 1.2, "vCPU_hours": 3.1, "longest_run": "Our DFT code, r²SCAN+rVV10 single point (28 atoms, 64 k-points, spin-polarised, light settings): 2.8 min on 16 vCPUs (AMD EPYC)"}, {"method": "SCAN", "program": "VASP 6.6.1", "values": {"volume": 32.51, "a": 9.692}, "minus_measured": {"volume": 0.72, "a": 0.073}, "volume_above_measured_percent": 2.3}], "hybrid functionals": [{"method": "B3LYP", "program": "our DFT code", "values": {"volume": 34.15, "a": 9.852}, "minus_measured": {"volume": 2.36, "a": 0.233}, "volume_above_measured_percent": 7.4, "vCPU_hours": 4.2, "longest_run": "Our DFT code, B3LYP relaxation (14 atoms, 3×3×3 k-mesh, 5 steps): 3.9 min on 16 vCPUs (AMD EPYC)"}, {"method": "HSE06", "program": "our DFT code", "values": {"volume": 32.11, "a": 9.651}, "minus_measured": {"volume": 0.32, "a": 0.032}, "volume_above_measured_percent": 1.0, "vCPU_hours": 5.8, "longest_run": "Our DFT code, HSE06 relaxation (14 atoms, 3×3×3 k-mesh, 4 steps): 9.6 min on 16 vCPUs (Intel Xeon)"}, {"method": "HSE06", "program": "VASP 6.6.1", "values": {"volume": 31.91, "a": 9.631}, "minus_measured": {"volume": 0.12, "a": 0.012}, "volume_above_measured_percent": 0.4}, {"method": "HSE06+D3", "program": "our DFT code", "values": {"volume": 30.11, "a": 9.447}, "minus_measured": {"volume": -1.68, "a": -0.172}, "volume_above_measured_percent": -5.3, "vCPU_hours": 8.3, "longest_run": "Our DFT code, r²SCAN+U single point (28 atoms, 64 k-points, spin-polarised, light settings): 4.8 min on 16 vCPUs (AMD EPYC)"}, {"method": "HSEsol", "program": "our DFT code", "values": {"volume": 31.12, "a": 9.551}, "minus_measured": {"volume": -0.67, "a": -0.068}, "volume_above_measured_percent": -2.1, "vCPU_hours": 4.5, "longest_run": "Our DFT code, HSEsol relaxation (14 atoms, 3×3×3 k-mesh, 5 steps): 5.2 min on 16 vCPUs (Intel Xeon)"}, {"method": "PBE0", "program": "our DFT code", "values": {"volume": 32.12, "a": 9.653}, "minus_measured": {"volume": 0.33, "a": 0.034}, "volume_above_measured_percent": 1.1, "vCPU_hours": 4.5, "longest_run": "Our DFT code, PBE0 relaxation (14 atoms, 3×3×3 k-mesh, 4 steps): 5.1 min on 16 vCPUs (Intel Xeon)"}, {"method": "r²SCAN0", "program": "our DFT code", "values": {"volume": 32.45, "a": 9.686}, "minus_measured": {"volume": 0.66, "a": 0.067}, "volume_above_measured_percent": 2.1, "vCPU_hours": 4.4, "longest_run": "Our DFT code, r²SCAN0 relaxation (14 atoms, 3×3×3 k-mesh, 4 steps): 4.5 min on 16 vCPUs (AMD EPYC)"}, {"method": "r²SCANh", "program": "our DFT code", "values": {"volume": 32.6, "a": 9.701}, "minus_measured": {"volume": 0.81, "a": 0.082}, "volume_above_measured_percent": 2.6, "vCPU_hours": 3.8, "longest_run": "Our DFT code, r²SCAN+U single point (28 atoms, 64 k-points, spin-polarised, light settings): 3.6 min on 16 vCPUs (AMD EPYC)"}]}, "without_a_value": [{"methods": ["r²SCAN-L in VASP"], "why": "Our set-up doesn't run it."}, {"methods": ["OFR2 in VASP"], "why": "Our set-up doesn't run it."}]}